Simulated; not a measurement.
{"formula": "ZnS", "space_group": "F-43m", "property": "cell", "units": {"volume": "Å³ per atom", "a": "Å"}, "notes": ["The measured volume is a single paper's, mostly at room temperature, and other papers' can differ from it by 1 or 2%.", "A calculated cell leaves out zero-point and thermal expansion, unless its method names them.", "The starting structure is a measured one from the Crystallography Open Database, with 2 atoms in the primitive cell.", "A method without structure_from relaxed the crystal itself. Its time sums all of its runs on this crystal, with any search of magnetic orders. A method with structure_from starts from that ground state, whose runs its time leaves out, and so does one with relaxed_again_from, which then relaxes the crystal by its own method. Runs on elements and free atoms, which many crystals share, are mostly left out too. Machines differ, so like runs' times can differ severalfold. K-points are counted before symmetry."], "measured": [{"quantity": "volume", "value": 19.78, "conditions": "at an unlisted temperature", "source": "Skinner, American Mineralogist 46, 1399, 1961; COD 9000107"}, {"quantity": "a", "value": 5.409, "conditions": "at an unlisted temperature", "source": "Skinner, American Mineralogist 46, 1399, 1961; COD 9000107"}], "calculated": {"learned potentials": [{"method": "MACE-MPA-0 (a learned potential that was trained on PBE), at its own relaxed structure and not DFT's", "program": "UPET 0.3.1; MACE 0.3.16; ASE 3.30", "calculation": "a look by learned potentials", "values": {"volume": 20.21}, "minus_measured": {"volume": 0.43}, "vCPU_hours": 0.32, "longest_run": "The learned potentials MACE-MPA-0, PET-MAD, PET-OMat and PET-OMATPES, relaxation in each (32 atoms): 1.9 min on 4 vCPUs (AMD EPYC)", "time_is_shared_with": ["PET-MAD", "PET-OMATPES", "PET-OMat"]}, {"method": "PET-MAD (a learned potential that was trained on r²SCAN), at its own relaxed structure and not DFT's", "program": "UPET 0.3.1; MACE 0.3.16; ASE 3.30", "calculation": "a look by learned potentials", "values": {"volume": 19.57}, "minus_measured": {"volume": -0.21}, "vCPU_hours": 0.32, "longest_run": "The learned potentials MACE-MPA-0, PET-MAD, PET-OMat and PET-OMATPES, relaxation in each (32 atoms): 1.9 min on 4 vCPUs (AMD EPYC)", "time_is_shared_with": ["PET-OMATPES", "PET-OMat", "MACE-MPA-0"]}, {"method": "PET-OMat (a learned potential that was trained on PBE), at its own relaxed structure and not DFT's", "program": "UPET 0.3.1; MACE 0.3.16; ASE 3.30", "calculation": "a look by learned potentials", "values": {"volume": 20.21}, "minus_measured": {"volume": 0.43}, "vCPU_hours": 0.32, "longest_run": "The learned potentials MACE-MPA-0, PET-MAD, PET-OMat and PET-OMATPES, relaxation in each (32 atoms): 1.9 min on 4 vCPUs (AMD EPYC)", "time_is_shared_with": ["PET-MAD", "PET-OMATPES", "MACE-MPA-0"]}, {"method": "PET-OMATPES (a learned potential that was trained on r²SCAN), at its own relaxed structure and not DFT's", "program": "UPET 0.3.1; MACE 0.3.16; ASE 3.30", "calculation": "a look by learned potentials", "values": {"volume": 19.57}, "minus_measured": {"volume": -0.21}, "vCPU_hours": 0.32, "longest_run": "The learned potentials MACE-MPA-0, PET-MAD, PET-OMat and PET-OMATPES, relaxation in each (32 atoms): 1.9 min on 4 vCPUs (AMD EPYC)", "time_is_shared_with": ["PET-MAD", "PET-OMat", "MACE-MPA-0"]}], "the local density approximation": [{"method": "LDA", "program": "our DFT code", "values": {"volume": 18.58, "a": 5.297}, "minus_measured": {"volume": -1.2, "a": -0.112}, "volume_above_measured_percent": -6.1, "vCPU_hours": 0.017, "longest_run": "Our DFT code, LDA relaxation (2 atoms, 6×6×6 k-mesh, 4 steps): 5 s on 4 vCPUs (Intel Xeon)"}], "GGAs": [{"method": "AM05", "program": "VASP 6.6.1", "values": {"volume": 19.38, "a": 5.372}, "minus_measured": {"volume": -0.4, "a": -0.037}, "volume_above_measured_percent": -2.1}, {"method": "BLYP", "program": "our DFT code", "values": {"volume": 21.27, "a": 5.542}, "minus_measured": {"volume": 1.49, "a": 0.133}, "volume_above_measured_percent": 7.5, "vCPU_hours": 0.012, "longest_run": "Our DFT code, BLYP relaxation (2 atoms, 6×6×6 k-mesh, 5 steps): 3 s on 4 vCPUs (Intel Xeon)"}, {"method": "PBE", "program": "VASP 6.6.1", "values": {"volume": 20.19, "a": 5.446}, "minus_measured": {"volume": 0.41, "a": 0.037}, "volume_above_measured_percent": 2.0}, {"method": "PBE", "program": "our DFT code", "values": {"volume": 20.16, "a": 5.444}, "minus_measured": {"volume": 0.38, "a": 0.035}, "volume_above_measured_percent": 1.9, "vCPU_hours": 0.022, "longest_run": "Our DFT code, PBE relaxation (2 atoms, 6×6×6 k-mesh, 5 steps): 10 s on 4 vCPUs (Intel Xeon)"}, {"method": "PBEsol", "program": "our DFT code", "values": {"volume": 19.21, "a": 5.356}, "minus_measured": {"volume": -0.57, "a": -0.053}, "volume_above_measured_percent": -2.9, "vCPU_hours": 0.019, "longest_run": "Our DFT code, PBEsol relaxation (2 atoms, 6×6×6 k-mesh, 4 steps): 8 s on 4 vCPUs (Intel Xeon)"}, {"method": "PBEsol", "program": "VASP 6.6.1", "values": {"volume": 19.22, "a": 5.357}, "minus_measured": {"volume": -0.56, "a": -0.052}, "volume_above_measured_percent": -2.9}, {"method": "revPBE", "program": "our DFT code", "values": {"volume": 20.71, "a": 5.493}, "minus_measured": {"volume": 0.93, "a": 0.084}, "volume_above_measured_percent": 4.7, "vCPU_hours": 0.021, "longest_run": "Our DFT code, revPBE relaxation (2 atoms, 6×6×6 k-mesh, 5 steps): 8 s on 4 vCPUs (Intel Xeon)"}, {"method": "RPBE", "program": "our DFT code", "values": {"volume": 20.93, "a": 5.511}, "minus_measured": {"volume": 1.15, "a": 0.102}, "volume_above_measured_percent": 5.8, "vCPU_hours": 0.021, "longest_run": "Our DFT code, RPBE relaxation (2 atoms, 6×6×6 k-mesh, 5 steps): 5 s on 4 vCPUs (Intel Xeon)"}, {"method": "PBEsol, at 300 K with vibrations, on the crystal relaxed again in that", "program": "Our DFT code; the learned potential PET-OMAD; the learned potential PET-MAD; the learned potential PET-OMat", "relaxed_again_from": "r²SCAN", "calculation": "quasi-harmonic phonons", "notes": ["Learned potentials only chose its wavevectors and screened its stability."], "values": {"volume": 19.37}, "details": {"volume": "and 19.21 without them"}, "minus_measured": {"volume": -0.41}, "vCPU_hours": 2.5, "longest_run": "Our DFT code, PBEsol single point (12 atoms, 112 k-points): 68 s on 4 vCPUs (Intel Xeon)"}], "GGAs with dispersion forces": [{"method": "BEEF-vdW", "program": "VASP 6.6.1", "values": {"volume": 20.48, "a": 5.472}, "minus_measured": {"volume": 0.7, "a": 0.063}, "volume_above_measured_percent": 3.5}, {"method": "optB86b-vdW", "program": "VASP 6.6.1", "values": {"volume": 19.72, "a": 5.403}, "minus_measured": {"volume": -0.06, "a": -0.006}, "volume_above_measured_percent": -0.3}, {"method": "optB88-vdW", "program": "VASP 6.6.1", "values": {"volume": 20.05, "a": 5.433}, "minus_measured": {"volume": 0.27, "a": 0.024}, "volume_above_measured_percent": 1.3}, {"method": "PBE+D3", "program": "our DFT code", "values": {"volume": 19.42, "a": 5.376}, "minus_measured": {"volume": -0.36, "a": -0.033}, "volume_above_measured_percent": -1.8, "vCPU_hours": 0.018, "longest_run": "Our DFT code, PBE+D3 single point (2 atoms, 6×6×6 k-mesh, spin-polarised): 4 s on 4 vCPUs (Intel Xeon)"}, {"method": "rev-vdW-DF2", "program": "VASP 6.6.1", "values": {"volume": 19.79, "a": 5.41}, "minus_measured": {"volume": 0.01, "a": 0.001}, "volume_above_measured_percent": 0.1}, {"method": "revPBE+D3", "program": "our DFT code", "values": {"volume": 19.16, "a": 5.352}, "minus_measured": {"volume": -0.62, "a": -0.057}, "volume_above_measured_percent": -3.2, "vCPU_hours": 0.019, "longest_run": "Our DFT code, revPBE+D3 relaxation (2 atoms, 6×6×6 k-mesh, 5 steps): 7 s on 4 vCPUs (Intel Xeon)"}, {"method": "rVV10", "program": "VASP 6.6.1", "values": {"volume": 20.32, "a": 5.458}, "minus_measured": {"volume": 0.54, "a": 0.049}, "volume_above_measured_percent": 2.7}, {"method": "vdW-DF-cx", "program": "VASP 6.6.1", "values": {"volume": 19.39, "a": 5.373}, "minus_measured": {"volume": -0.39, "a": -0.036}, "volume_above_measured_percent": -2.0}, {"method": "vdW-DF2", "program": "VASP 6.6.1", "values": {"volume": 21.66, "a": 5.575}, "minus_measured": {"volume": 1.88, "a": 0.166}, "volume_above_measured_percent": 9.5}, {"method": "vdW-DF3-opt2", "program": "VASP 6.6.1", "values": {"volume": 19.68, "a": 5.4}, "minus_measured": {"volume": -0.1, "a": -0.009}, "volume_above_measured_percent": -0.5}], "meta-GGAs": [{"method": "LAK", "program": "VASP 6.6.1", "values": {"volume": 20.29, "a": 5.455}, "minus_measured": {"volume": 0.51, "a": 0.046}, "volume_above_measured_percent": 2.6}, {"method": "MS2", "program": "VASP 6.6.1", "values": {"volume": 19.47, "a": 5.381}, "minus_measured": {"volume": -0.31, "a": -0.028}, "volume_above_measured_percent": -1.6}, {"method": "OFR2", "program": "VASP 6.6.1", "values": {"volume": 19.22, "a": 5.357}, "minus_measured": {"volume": -0.56, "a": -0.052}, "volume_above_measured_percent": -2.9}, {"method": "revTPSS", "program": "VASP 6.6.1", "values": {"volume": 19.82, "a": 5.413}, "minus_measured": {"volume": 0.04, "a": 0.004}, "volume_above_measured_percent": 0.2}, {"method": "r²SCAN", "program": "our DFT code", "values": {"volume": 19.57, "a": 5.39}, "minus_measured": {"volume": -0.21, "a": -0.019}, "volume_above_measured_percent": -1.1, "vCPU_hours": 0.011, "longest_run": "Our DFT code, r²SCAN relaxation (2 atoms, 6×6×6 k-mesh, 4 steps): 3 s on 4 vCPUs (Intel Xeon)"}, {"method": "r²SCAN", "program": "VASP 6.6.1", "values": {"volume": 19.58, "a": 5.391}, "minus_measured": {"volume": -0.2, "a": -0.018}, "volume_above_measured_percent": -1.0}, {"method": "r²SCAN", "program": "ABINIT 10.8.3", "values": {"volume": 19.6, "a": 5.392}, "minus_measured": {"volume": -0.18, "a": -0.017}, "volume_above_measured_percent": -0.9}, {"method": "r²SCAN+D3", "program": "our DFT code", "values": {"volume": 19.27, "a": 5.362}, "minus_measured": {"volume": -0.51, "a": -0.047}, "volume_above_measured_percent": -2.6, "vCPU_hours": 0.033, "longest_run": "Our DFT code, r²SCAN+D3 relaxation (2 atoms, 6×6×6 k-mesh, 4 steps): 9 s on 4 vCPUs (Intel Xeon)"}, {"method": "r²SCAN+D4", "program": "our DFT code", "values": {"volume": 19.35, "a": 5.369}, "minus_measured": {"volume": -0.43, "a": -0.04}, "volume_above_measured_percent": -2.2, "vCPU_hours": 0.03, "longest_run": "Our DFT code, r²SCAN+D4 single point (2 atoms, 6×6×6 k-mesh, spin-polarised): 8 s on 4 vCPUs (Intel Xeon)"}, {"method": "r²SCAN+rVV10", "program": "our DFT code", "values": {"volume": 19.34, "a": 5.369}, "minus_measured": {"volume": -0.44, "a": -0.04}, "volume_above_measured_percent": -2.2, "vCPU_hours": 0.036, "longest_run": "Our DFT code, r²SCAN+rVV10 relaxation (2 atoms, 6×6×6 k-mesh, 4 steps): 10 s on 4 vCPUs (Intel Xeon)"}, {"method": "r²SCAN-L", "program": "VASP 6.6.1", "values": {"volume": 19.67, "a": 5.399}, "minus_measured": {"volume": -0.11, "a": -0.01}, "volume_above_measured_percent": -0.6}, {"method": "SCAN", "program": "VASP 6.6.1", "values": {"volume": 19.4, "a": 5.374}, "minus_measured": {"volume": -0.38, "a": -0.035}, "volume_above_measured_percent": -2.0}, {"method": "r²SCAN, at 300 K with vibrations", "program": "Our DFT code; the learned potential PET-OMAD; the learned potential PET-MAD; the learned potential PET-OMat", "structure_from": "r²SCAN", "calculation": "quasi-harmonic phonons", "notes": ["Learned potentials only chose its wavevectors and screened its stability."], "values": {"volume": 19.74}, "details": {"volume": "and 19.57 without them"}, "minus_measured": {"volume": -0.04}, "vCPU_hours": 4.0, "longest_run": "Our DFT code, r²SCAN single point (12 atoms, 70 k-points): 2.0 min on 4 vCPUs (Intel Xeon)"}], "hybrid functionals": [{"method": "B3LYP", "program": "our DFT code", "values": {"volume": 20.75, "a": 5.496}, "minus_measured": {"volume": 0.97, "a": 0.087}, "volume_above_measured_percent": 4.9, "vCPU_hours": 0.25, "longest_run": "Our DFT code, B3LYP relaxation (2 atoms, 5×5×5 k-mesh, 5 steps): 48 s on 16 vCPUs (Intel Xeon)"}, {"method": "HSE06", "program": "our DFT code", "values": {"volume": 19.97, "a": 5.426}, "minus_measured": {"volume": 0.19, "a": 0.017}, "volume_above_measured_percent": 0.9, "vCPU_hours": 0.083, "longest_run": "Our DFT code, HSE06 relaxation (2 atoms, 5×5×5 k-mesh, 4 steps): 9 s on 16 vCPUs (Intel Xeon)"}, {"method": "HSE06", "program": "VASP 6.6.1", "values": {"volume": 19.98, "a": 5.427}, "minus_measured": {"volume": 0.2, "a": 0.018}, "volume_above_measured_percent": 1.0}, {"method": "HSE06+D3", "program": "our DFT code", "values": {"volume": 19.24, "a": 5.359}, "minus_measured": {"volume": -0.54, "a": -0.05}, "volume_above_measured_percent": -2.7, "vCPU_hours": 0.14, "longest_run": "Our DFT code, HSE06+D3 relaxation (2 atoms, 5×5×5 k-mesh, 4 steps): 18 s on 16 vCPUs (Intel Xeon)"}, {"method": "HSEsol", "program": "our DFT code", "values": {"volume": 19.31, "a": 5.366}, "minus_measured": {"volume": -0.47, "a": -0.043}, "volume_above_measured_percent": -2.4, "vCPU_hours": 0.22, "longest_run": "Our DFT code, HSEsol relaxation (2 atoms, 5×5×5 k-mesh, 4 steps): 36 s on 16 vCPUs (Intel Xeon)"}, {"method": "PBE0", "program": "our DFT code", "values": {"volume": 19.91, "a": 5.421}, "minus_measured": {"volume": 0.13, "a": 0.012}, "volume_above_measured_percent": 0.6, "vCPU_hours": 0.072, "longest_run": "Our DFT code, PBE0 relaxation (2 atoms, 5×5×5 k-mesh, 4 steps): 9 s on 16 vCPUs (Intel Xeon)"}, {"method": "r²SCAN0", "program": "our DFT code", "values": {"volume": 19.6, "a": 5.393}, "minus_measured": {"volume": -0.18, "a": -0.016}, "volume_above_measured_percent": -0.9, "vCPU_hours": 0.14, "longest_run": "Our DFT code, r²SCAN0 relaxation (2 atoms, 5×5×5 k-mesh, 3 steps): 20 s on 16 vCPUs (Intel Xeon)"}, {"method": "r²SCANh", "program": "our DFT code", "values": {"volume": 19.59, "a": 5.391}, "minus_measured": {"volume": -0.19, "a": -0.018}, "volume_above_measured_percent": -1.0, "vCPU_hours": 0.094, "longest_run": "Our DFT code, r²SCANh relaxation (2 atoms, 5×5×5 k-mesh, 3 steps): 13 s on 16 vCPUs (Intel Xeon)"}], "quantum Monte Carlo and coupled clusters": [{"method": "AFQMC", "program": "Our DFT code; VASP 6.6.1", "structure_from": "r²SCAN", "calculation": "AFQMC on the volume", "qualified_as": {"volume": "in a supercell of 8 atoms, carried to the infinite crystal by the RPA"}, "uncertainty_of_the_calculation": {"volume": 0.21}, "notes": ["Our DFT code calculated the energy by auxiliary-field quantum Monte Carlo (AFQMC) at 17.71, 19.57 and 21.63 Å³ per atom, in a supercell of 8 atoms at one k-point, with a basis made from PBEsol's orbitals. VASP carried it to the infinite crystal by the random-phase approximation (RPA) on Hartree–Fock orbitals."], "values": {"volume": 19.71}, "minus_measured": {"volume": -0.07}}]}}